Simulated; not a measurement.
{"formula": "HgIn2S4", "space_group": "Fd-3m", "property": "cell", "units": {"volume": "Å³ per atom", "a": "Å"}, "notes": ["The measured volume is a single paper's, mostly at room temperature, and other papers' can differ from it by 1 or 2%.", "A calculated cell leaves out zero-point and thermal expansion, unless its method names them.", "The starting structure is a measured one from the Crystallography Open Database, with 14 atoms in the primitive cell.", "A method without structure_from relaxed the crystal itself. Its time sums all of its runs on this crystal, with any search of magnetic orders. A method with structure_from starts from that ground state, whose runs its time leaves out, and so does one with relaxed_again_from, which then relaxes the crystal by its own method. Runs on elements and free atoms, which many crystals share, are mostly left out too. Machines differ, so like runs' times can differ severalfold. K-points are counted before symmetry."], "measured": [{"quantity": "volume", "value": 22.57, "conditions": "at an unlisted temperature", "source": "Hahn and Klingler, Zeitschrift für anorganische und allgemeine Chemie, 1950; COD 9012324"}, {"quantity": "a", "value": 10.812, "conditions": "at an unlisted temperature", "source": "Hahn and Klingler, Zeitschrift für anorganische und allgemeine Chemie, 1950; COD 9012324"}], "calculated": {"the local density approximation": [{"method": "LDA", "program": "our DFT code", "values": {"volume": 22.32, "a": 10.771}, "minus_measured": {"volume": -0.25, "a": -0.041}, "volume_above_measured_percent": -1.1, "vCPU_hours": 0.067, "longest_run": "Our DFT code, LDA single point with band energies (14 atoms, 4×4×4 k-mesh, bands at 33 k-points): 16 s on 4 vCPUs (Intel Xeon)"}], "GGAs": [{"method": "AM05", "program": "VASP 6.6.1", "values": {"volume": 23.11, "a": 10.898}, "minus_measured": {"volume": 0.54, "a": 0.086}, "volume_above_measured_percent": 2.4}, {"method": "BLYP", "program": "our DFT code", "values": {"volume": 25.71, "a": 11.291}, "minus_measured": {"volume": 3.14, "a": 0.479}, "volume_above_measured_percent": 13.9, "vCPU_hours": 0.16, "longest_run": "Our DFT code, BLYP single point with band energies (14 atoms, 5×5×5 k-mesh, bands at 47 k-points): 21 s on 4 vCPUs (Intel Xeon)"}, {"method": "PBE", "program": "VASP 6.6.1", "values": {"volume": 24.11, "a": 11.053}, "minus_measured": {"volume": 1.54, "a": 0.241}, "volume_above_measured_percent": 6.8}, {"method": "PBE", "program": "our DFT code", "values": {"volume": 24.1, "a": 11.05}, "minus_measured": {"volume": 1.53, "a": 0.238}, "volume_above_measured_percent": 6.8, "vCPU_hours": 0.086, "longest_run": "Our DFT code, PBE single point with band energies (14 atoms, 4×4×4 k-mesh, bands at 33 k-points): 15 s on 4 vCPUs (Intel Xeon)"}, {"method": "PBEsol", "program": "our DFT code", "values": {"volume": 22.96, "a": 10.873}, "minus_measured": {"volume": 0.39, "a": 0.061}, "volume_above_measured_percent": 1.7, "vCPU_hours": 0.073, "longest_run": "Our DFT code, PBEsol single point with band energies (14 atoms, 4×4×4 k-mesh, bands at 33 k-points): 17 s on 4 vCPUs (Intel Xeon)"}, {"method": "PBEsol", "program": "VASP 6.6.1", "values": {"volume": 22.97, "a": 10.875}, "minus_measured": {"volume": 0.4, "a": 0.063}, "volume_above_measured_percent": 1.8}, {"method": "revPBE", "program": "our DFT code", "values": {"volume": 24.71, "a": 11.143}, "minus_measured": {"volume": 2.14, "a": 0.331}, "volume_above_measured_percent": 9.5, "vCPU_hours": 0.098, "longest_run": "Our DFT code, revPBE relaxation (14 atoms, 4×4×4 k-mesh, 5 steps): 15 s on 4 vCPUs (Intel Xeon)"}, {"method": "RPBE", "program": "our DFT code", "values": {"volume": 24.94, "a": 11.179}, "minus_measured": {"volume": 2.37, "a": 0.367}, "volume_above_measured_percent": 10.5, "vCPU_hours": 0.093, "longest_run": "Our DFT code, RPBE single point with band energies (14 atoms, 4×4×4 k-mesh, bands at 33 k-points): 16 s on 4 vCPUs (Intel Xeon)"}], "GGAs with dispersion forces": [{"method": "BEEF-vdW", "program": "VASP 6.6.1", "values": {"volume": 24.54, "a": 11.119}, "minus_measured": {"volume": 1.97, "a": 0.307}, "volume_above_measured_percent": 8.7}, {"method": "optB86b-vdW", "program": "VASP 6.6.1", "values": {"volume": 23.53, "a": 10.963}, "minus_measured": {"volume": 0.96, "a": 0.151}, "volume_above_measured_percent": 4.2}, {"method": "optB88-vdW", "program": "VASP 6.6.1", "values": {"volume": 23.97, "a": 11.032}, "minus_measured": {"volume": 1.4, "a": 0.22}, "volume_above_measured_percent": 6.2}, {"method": "PBE+D3", "program": "our DFT code", "values": {"volume": 23.26, "a": 10.92}, "minus_measured": {"volume": 0.69, "a": 0.108}, "volume_above_measured_percent": 3.0, "vCPU_hours": 0.067, "longest_run": "Our DFT code, PBE+D3 single point with band energies (14 atoms, 4×4×4 k-mesh, bands at 33 k-points): 13 s on 4 vCPUs (Intel Xeon)"}, {"method": "rev-vdW-DF2", "program": "VASP 6.6.1", "values": {"volume": 23.61, "a": 10.976}, "minus_measured": {"volume": 1.04, "a": 0.164}, "volume_above_measured_percent": 4.6}, {"method": "revPBE+D3", "program": "our DFT code", "values": {"volume": 23.0, "a": 10.881}, "minus_measured": {"volume": 0.43, "a": 0.069}, "volume_above_measured_percent": 1.9, "vCPU_hours": 0.072, "longest_run": "Our DFT code, revPBE+D3 single point with band energies (14 atoms, 4×4×4 k-mesh, bands at 33 k-points): 15 s on 4 vCPUs (Intel Xeon)"}, {"method": "rVV10", "program": "VASP 6.6.1", "values": {"volume": 24.4, "a": 11.097}, "minus_measured": {"volume": 1.83, "a": 0.285}, "volume_above_measured_percent": 8.1}, {"method": "vdW-DF-cx", "program": "VASP 6.6.1", "values": {"volume": 23.19, "a": 10.911}, "minus_measured": {"volume": 0.62, "a": 0.099}, "volume_above_measured_percent": 2.8}, {"method": "vdW-DF2", "program": "VASP 6.6.1", "values": {"volume": 26.22, "a": 11.366}, "minus_measured": {"volume": 3.65, "a": 0.554}, "volume_above_measured_percent": 16.2}, {"method": "vdW-DF3-opt2", "program": "VASP 6.6.1", "values": {"volume": 23.49, "a": 10.957}, "minus_measured": {"volume": 0.92, "a": 0.145}, "volume_above_measured_percent": 4.1}], "meta-GGAs": [{"method": "LAK", "program": "VASP 6.6.1", "values": {"volume": 24.27, "a": 11.078}, "minus_measured": {"volume": 1.7, "a": 0.266}, "volume_above_measured_percent": 7.5}, {"method": "MS2", "program": "VASP 6.6.1", "values": {"volume": 23.31, "a": 10.929}, "minus_measured": {"volume": 0.74, "a": 0.117}, "volume_above_measured_percent": 3.3}, {"method": "revTPSS", "program": "VASP 6.6.1", "values": {"volume": 23.54, "a": 10.965}, "minus_measured": {"volume": 0.97, "a": 0.153}, "volume_above_measured_percent": 4.3}, {"method": "r²SCAN", "program": "our DFT code", "values": {"volume": 23.4, "a": 10.943}, "minus_measured": {"volume": 0.83, "a": 0.131}, "volume_above_measured_percent": 3.7, "vCPU_hours": 0.091, "longest_run": "Our DFT code, r²SCAN single point with band energies (14 atoms, 4×4×4 k-mesh, bands at 33 k-points): 18 s on 4 vCPUs (Intel Xeon)"}, {"method": "r²SCAN", "program": "VASP 6.6.1", "values": {"volume": 23.38, "a": 10.94}, "minus_measured": {"volume": 0.81, "a": 0.128}, "volume_above_measured_percent": 3.6}, {"method": "r²SCAN", "program": "ABINIT 10.8.3", "values": {"volume": 23.45, "a": 10.951}, "minus_measured": {"volume": 0.88, "a": 0.139}, "volume_above_measured_percent": 3.9}, {"method": "r²SCAN+D3", "program": "our DFT code", "values": {"volume": 23.06, "a": 10.89}, "minus_measured": {"volume": 0.49, "a": 0.078}, "volume_above_measured_percent": 2.2, "vCPU_hours": 0.072, "longest_run": "Our DFT code, r²SCAN+D3 relaxation (14 atoms, 4×4×4 k-mesh, 5 steps): 13 s on 4 vCPUs (Intel Xeon)"}, {"method": "r²SCAN+D4", "program": "our DFT code", "values": {"volume": 23.13, "a": 10.901}, "minus_measured": {"volume": 0.56, "a": 0.089}, "volume_above_measured_percent": 2.5, "vCPU_hours": 0.088, "longest_run": "Our DFT code, r²SCAN+D4 relaxation (14 atoms, 4×4×4 k-mesh, 4 steps): 14 s on 4 vCPUs (Intel Xeon)"}, {"method": "r²SCAN+rVV10", "program": "our DFT code", "values": {"volume": 23.09, "a": 10.894}, "minus_measured": {"volume": 0.52, "a": 0.082}, "volume_above_measured_percent": 2.3, "vCPU_hours": 0.099, "longest_run": "Our DFT code, r²SCAN+rVV10 relaxation (14 atoms, 4×4×4 k-mesh, 5 steps): 16 s on 4 vCPUs (Intel Xeon)"}, {"method": "SCAN", "program": "VASP 6.6.1", "values": {"volume": 23.2, "a": 10.911}, "minus_measured": {"volume": 0.63, "a": 0.099}, "volume_above_measured_percent": 2.8}], "hybrid functionals": [{"method": "B3LYP", "program": "our DFT code", "values": {"volume": 24.46, "a": 11.106}, "minus_measured": {"volume": 1.89, "a": 0.294}, "volume_above_measured_percent": 8.4, "vCPU_hours": 0.67, "longest_run": "Our DFT code, B3LYP relaxation (14 atoms, 3×3×3 k-mesh, 4 steps): 54 s on 16 vCPUs (AMD EPYC)"}, {"method": "HSE06", "program": "our DFT code", "values": {"volume": 23.29, "a": 10.926}, "minus_measured": {"volume": 0.72, "a": 0.114}, "volume_above_measured_percent": 3.2, "vCPU_hours": 0.52, "longest_run": "Our DFT code, HSE06 single point with band energies (14 atoms, 4×4×4 k-mesh, bands at 1 k-point): 33 s on 16 vCPUs (AMD EPYC)"}, {"method": "HSE06", "program": "VASP 6.6.1", "values": {"volume": 23.26, "a": 10.921}, "minus_measured": {"volume": 0.69, "a": 0.109}, "volume_above_measured_percent": 3.1}, {"method": "HSE06+D3", "program": "our DFT code", "values": {"volume": 22.41, "a": 10.787}, "minus_measured": {"volume": -0.16, "a": -0.025}, "volume_above_measured_percent": -0.7, "vCPU_hours": 0.35, "longest_run": "Our DFT code, HSE06 single point with band energies (14 atoms, 4×4×4 k-mesh, bands at 1 k-point): 29 s on 16 vCPUs (Intel Xeon)"}, {"method": "HSEsol", "program": "our DFT code", "values": {"volume": 22.6, "a": 10.816}, "minus_measured": {"volume": 0.03, "a": 0.004}, "volume_above_measured_percent": 0.1, "vCPU_hours": 0.74, "longest_run": "Our DFT code, HSEsol relaxation (14 atoms, 3×3×3 k-mesh, 5 steps): 85 s on 16 vCPUs (AMD EPYC)"}, {"method": "PBE0", "program": "our DFT code", "values": {"volume": 23.24, "a": 10.918}, "minus_measured": {"volume": 0.67, "a": 0.106}, "volume_above_measured_percent": 3.0, "vCPU_hours": 0.69, "longest_run": "Our DFT code, PBE0 relaxation (14 atoms, 3×3×3 k-mesh, 4 steps): 53 s on 16 vCPUs (AMD EPYC)"}, {"method": "r²SCAN0", "program": "our DFT code", "values": {"volume": 22.94, "a": 10.871}, "minus_measured": {"volume": 0.37, "a": 0.059}, "volume_above_measured_percent": 1.6, "vCPU_hours": 0.47, "longest_run": "Our DFT code, r²SCAN0 single point with band energies (14 atoms, 4×4×4 k-mesh, bands at 1 k-point): 48 s on 16 vCPUs (AMD EPYC)"}, {"method": "r²SCANh", "program": "our DFT code", "values": {"volume": 23.19, "a": 10.91}, "minus_measured": {"volume": 0.62, "a": 0.098}, "volume_above_measured_percent": 2.7, "vCPU_hours": 0.54, "longest_run": "Our DFT code, r²SCANh single point with band energies (14 atoms, 4×4×4 k-mesh, bands at 1 k-point): 41 s on 16 vCPUs (Intel Xeon)"}]}, "without_a_value": [{"methods": ["r²SCAN-L in VASP"], "why": "Our set-up doesn't run it."}, {"methods": ["OFR2 in VASP"], "why": "Our set-up doesn't run it."}]}